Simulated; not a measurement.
{"formula": "SbO2", "space_group": "Pna2_1", "property": "cell", "units": {"volume": "Å³ per atom", "a": "Å", "b": "Å", "c": "Å"}, "notes": ["The measured volume is a single paper's, mostly at room temperature, and other papers' can differ from it by 1 or 2%.", "A calculated cell leaves out zero-point and thermal expansion, unless its method names them.", "The starting structure is a measured one from the Crystallography Open Database, with 24 atoms in the primitive cell.", "This is the usual orthorhombic Sb₂O₄. An early report has it as cubic.", "A method without structure_from relaxed the crystal itself. Its time sums all of its runs on this crystal, with any search of magnetic orders. A method with structure_from starts from that ground state, whose runs its time leaves out, and so does one with relaxed_again_from, which then relaxes the crystal by its own method. Runs on elements and free atoms, which many crystals share, are mostly left out too. Machines differ, so like runs' times can differ severalfold. K-points are counted before symmetry."], "measured": [{"quantity": "volume", "value": 12.82, "conditions": "at an unlisted temperature", "source": "Amador et al., Inorganic Chemistry, 1988; COD 9012516"}, {"quantity": "a", "value": 5.434, "conditions": "at an unlisted temperature", "source": "Amador et al., Inorganic Chemistry, 1988; COD 9012516"}, {"quantity": "b", "value": 4.809, "conditions": "at an unlisted temperature", "source": "Amador et al., Inorganic Chemistry, 1988; COD 9012516"}, {"quantity": "c", "value": 11.779, "conditions": "at an unlisted temperature", "source": "Amador et al., Inorganic Chemistry, 1988; COD 9012516"}], "calculated": {"learned potentials": [{"method": "MACE-MPA-0 (a learned potential that was trained on PBE), at its own relaxed structure and not DFT's", "program": "UPET 0.3.1; MACE 0.3.16; ASE 3.30", "calculation": "a look by learned potentials", "values": {"volume": 13.74}, "minus_measured": {"volume": 0.92}, "vCPU_hours": 0.62, "longest_run": "The learned potentials MACE-MPA-0, PET-MAD, PET-OMat and PET-OMATPES, relaxation in each (40 atoms): 57 s on 4 vCPUs (Intel Xeon)", "time_is_shared_with": ["PET-MAD", "PET-OMATPES", "PET-OMat"]}, {"method": "PET-MAD (a learned potential that was trained on r²SCAN), at its own relaxed structure and not DFT's", "program": "UPET 0.3.1; MACE 0.3.16; ASE 3.30", "calculation": "a look by learned potentials", "values": {"volume": 13.05}, "minus_measured": {"volume": 0.23}, "vCPU_hours": 0.62, "longest_run": "The learned potentials MACE-MPA-0, PET-MAD, PET-OMat and PET-OMATPES, relaxation in each (40 atoms): 57 s on 4 vCPUs (Intel Xeon)", "time_is_shared_with": ["PET-OMATPES", "PET-OMat", "MACE-MPA-0"]}, {"method": "PET-OMat (a learned potential that was trained on PBE), at its own relaxed structure and not DFT's", "program": "UPET 0.3.1; MACE 0.3.16; ASE 3.30", "calculation": "a look by learned potentials", "values": {"volume": 13.57}, "minus_measured": {"volume": 0.75}, "vCPU_hours": 0.62, "longest_run": "The learned potentials MACE-MPA-0, PET-MAD, PET-OMat and PET-OMATPES, relaxation in each (40 atoms): 57 s on 4 vCPUs (Intel Xeon)", "time_is_shared_with": ["PET-MAD", "PET-OMATPES", "MACE-MPA-0"]}, {"method": "PET-OMATPES (a learned potential that was trained on r²SCAN), at its own relaxed structure and not DFT's", "program": "UPET 0.3.1; MACE 0.3.16; ASE 3.30", "calculation": "a look by learned potentials", "values": {"volume": 12.97}, "minus_measured": {"volume": 0.15}, "vCPU_hours": 0.62, "longest_run": "The learned potentials MACE-MPA-0, PET-MAD, PET-OMat and PET-OMATPES, relaxation in each (40 atoms): 57 s on 4 vCPUs (Intel Xeon)", "time_is_shared_with": ["PET-MAD", "PET-OMat", "MACE-MPA-0"]}], "the local density approximation": [{"method": "LDA", "program": "our DFT code", "values": {"volume": 12.62, "a": 5.415, "b": 4.79, "c": 11.676}, "minus_measured": {"volume": -0.2, "a": -0.019, "b": -0.019, "c": -0.103}, "volume_above_measured_percent": -1.6, "vCPU_hours": 0.19, "longest_run": "Our DFT code, LDA single point (24 atoms, 144 k-points): 39 s on 4 vCPUs (AMD EPYC)"}], "GGAs": [{"method": "AM05", "program": "VASP 6.6.1", "values": {"volume": 13.17, "a": 5.496, "b": 4.857, "c": 11.838}, "minus_measured": {"volume": 0.35, "a": 0.062, "b": 0.048, "c": 0.059}, "volume_above_measured_percent": 2.7}, {"method": "BLYP", "program": "our DFT code", "values": {"volume": 14.25, "a": 5.666, "b": 4.979, "c": 12.122}, "minus_measured": {"volume": 1.43, "a": 0.232, "b": 0.17, "c": 0.343}, "volume_above_measured_percent": 11.1, "vCPU_hours": 0.32, "longest_run": "Our DFT code, BLYP relaxation (24 atoms, 24 k-points, 10 steps): 54 s on 4 vCPUs (AMD EPYC)"}, {"method": "PBE", "program": "VASP 6.6.1", "values": {"volume": 13.66, "a": 5.571, "b": 4.912, "c": 11.979}, "minus_measured": {"volume": 0.84, "a": 0.137, "b": 0.103, "c": 0.2}, "volume_above_measured_percent": 6.5}, {"method": "PBE", "program": "our DFT code", "values": {"volume": 13.63, "a": 5.566, "b": 4.911, "c": 11.969}, "minus_measured": {"volume": 0.81, "a": 0.132, "b": 0.102, "c": 0.19}, "volume_above_measured_percent": 6.3, "vCPU_hours": 0.21, "longest_run": "Our DFT code, PBE relaxation (24 atoms, 32 k-points, 8 steps): 50 s on 4 vCPUs (AMD EPYC)"}, {"method": "PBEsol", "program": "our DFT code", "values": {"volume": 13.03, "a": 5.474, "b": 4.84, "c": 11.799}, "minus_measured": {"volume": 0.21, "a": 0.04, "b": 0.031, "c": 0.02}, "volume_above_measured_percent": 1.6, "vCPU_hours": 0.27, "longest_run": "Our DFT code, PBEsol relaxation (24 atoms, 32 k-points, 7 steps): 39 s on 4 vCPUs (AMD EPYC)"}, {"method": "PBEsol", "program": "VASP 6.6.1", "values": {"volume": 13.05, "a": 5.477, "b": 4.843, "c": 11.805}, "minus_measured": {"volume": 0.23, "a": 0.043, "b": 0.034, "c": 0.026}, "volume_above_measured_percent": 1.7}, {"method": "revPBE", "program": "our DFT code", "values": {"volume": 13.98, "a": 5.616, "b": 4.951, "c": 12.071}, "minus_measured": {"volume": 1.16, "a": 0.182, "b": 0.142, "c": 0.292}, "volume_above_measured_percent": 9.0, "vCPU_hours": 0.22, "longest_run": "Our DFT code, revPBE relaxation (24 atoms, 32 k-points, 9 steps): 52 s on 4 vCPUs (Intel Xeon)"}, {"method": "RPBE", "program": "our DFT code", "values": {"volume": 14.12, "a": 5.635, "b": 4.965, "c": 12.108}, "minus_measured": {"volume": 1.3, "a": 0.201, "b": 0.156, "c": 0.329}, "volume_above_measured_percent": 10.1, "vCPU_hours": 0.21, "longest_run": "Our DFT code, RPBE relaxation (24 atoms, 32 k-points, 9 steps): 52 s on 4 vCPUs (Intel Xeon)"}], "GGAs with dispersion forces": [{"method": "BEEF-vdW", "program": "VASP 6.6.1", "values": {"volume": 13.77, "a": 5.582, "b": 4.928, "c": 12.019}, "minus_measured": {"volume": 0.95, "a": 0.148, "b": 0.119, "c": 0.24}, "volume_above_measured_percent": 7.4}, {"method": "optB86b-vdW", "program": "VASP 6.6.1", "values": {"volume": 13.2, "a": 5.495, "b": 4.861, "c": 11.863}, "minus_measured": {"volume": 0.38, "a": 0.061, "b": 0.052, "c": 0.084}, "volume_above_measured_percent": 2.9}, {"method": "optB88-vdW", "program": "VASP 6.6.1", "values": {"volume": 13.38, "a": 5.524, "b": 4.882, "c": 11.904}, "minus_measured": {"volume": 0.56, "a": 0.09, "b": 0.073, "c": 0.125}, "volume_above_measured_percent": 4.3}, {"method": "PBE+D3", "program": "our DFT code", "values": {"volume": 13.19, "a": 5.498, "b": 4.856, "c": 11.856}, "minus_measured": {"volume": 0.37, "a": 0.064, "b": 0.047, "c": 0.077}, "volume_above_measured_percent": 2.9, "vCPU_hours": 0.28, "longest_run": "Our DFT code, PBE+D3 relaxation (24 atoms, 32 k-points, 7 steps): 40 s on 4 vCPUs (Intel Xeon)"}, {"method": "rev-vdW-DF2", "program": "VASP 6.6.1", "values": {"volume": 13.27, "a": 5.506, "b": 4.869, "c": 11.877}, "minus_measured": {"volume": 0.45, "a": 0.072, "b": 0.06, "c": 0.098}, "volume_above_measured_percent": 3.4}, {"method": "revPBE+D3", "program": "our DFT code", "values": {"volume": 13.09, "a": 5.478, "b": 4.841, "c": 11.844}, "minus_measured": {"volume": 0.27, "a": 0.044, "b": 0.032, "c": 0.065}, "volume_above_measured_percent": 2.1, "vCPU_hours": 0.22, "longest_run": "Our DFT code, revPBE+D3 relaxation (24 atoms, 32 k-points, 7 steps): 39 s on 4 vCPUs (AMD EPYC)"}, {"method": "rVV10", "program": "VASP 6.6.1", "values": {"volume": 13.67, "a": 5.574, "b": 4.916, "c": 11.977}, "minus_measured": {"volume": 0.85, "a": 0.14, "b": 0.107, "c": 0.198}, "volume_above_measured_percent": 6.6}, {"method": "vdW-DF-cx", "program": "VASP 6.6.1", "values": {"volume": 13.05, "a": 5.471, "b": 4.842, "c": 11.821}, "minus_measured": {"volume": 0.23, "a": 0.037, "b": 0.033, "c": 0.042}, "volume_above_measured_percent": 1.8}, {"method": "vdW-DF2", "program": "VASP 6.6.1", "values": {"volume": 14.39, "a": 5.676, "b": 4.998, "c": 12.17}, "minus_measured": {"volume": 1.57, "a": 0.242, "b": 0.189, "c": 0.391}, "volume_above_measured_percent": 12.2}, {"method": "vdW-DF3-opt2", "program": "VASP 6.6.1", "values": {"volume": 13.2, "a": 5.496, "b": 4.86, "c": 11.856}, "minus_measured": {"volume": 0.38, "a": 0.062, "b": 0.051, "c": 0.077}, "volume_above_measured_percent": 2.9}], "meta-GGAs": [{"method": "LAK", "program": "VASP 6.6.1", "values": {"volume": 13.46, "a": 5.519, "b": 4.89, "c": 11.968}, "minus_measured": {"volume": 0.64, "a": 0.085, "b": 0.081, "c": 0.189}, "volume_above_measured_percent": 4.9}, {"method": "MS2", "program": "VASP 6.6.1", "values": {"volume": 12.98, "a": 5.446, "b": 4.833, "c": 11.835}, "minus_measured": {"volume": 0.16, "a": 0.012, "b": 0.024, "c": 0.056}, "volume_above_measured_percent": 1.2, "notes_on_the_results": {"notes": ["With the PAW file Sb_sv_GW, MS2's forces can be rough on this run's grid, so the atoms' positions and the cell may be slightly off, and with them the gap and its edges' k-points."]}}, {"method": "r²SCAN", "program": "our DFT code", "values": {"volume": 13.04, "a": 5.458, "b": 4.839, "c": 11.852}, "minus_measured": {"volume": 0.22, "a": 0.024, "b": 0.03, "c": 0.073}, "volume_above_measured_percent": 1.7, "vCPU_hours": 0.28, "longest_run": "Our DFT code, r²SCAN single point (24 atoms, 32 k-points, spin-polarised): 47 s on 4 vCPUs (Intel Xeon)"}, {"method": "r²SCAN", "program": "VASP 6.6.1", "values": {"volume": 13.09, "a": 5.465, "b": 4.844, "c": 11.861}, "minus_measured": {"volume": 0.27, "a": 0.031, "b": 0.035, "c": 0.082}, "volume_above_measured_percent": 2.0}, {"method": "r²SCAN", "program": "ABINIT 10.8.3", "values": {"volume": 13.0, "a": 5.452, "b": 4.832, "c": 11.839}, "minus_measured": {"volume": 0.18, "a": 0.018, "b": 0.023, "c": 0.06}, "volume_above_measured_percent": 1.3}, {"method": "r²SCAN+D3", "program": "our DFT code", "values": {"volume": 12.87, "a": 5.434, "b": 4.815, "c": 11.802}, "minus_measured": {"volume": 0.05, "a": 0.0, "b": 0.006, "c": 0.023}, "volume_above_measured_percent": 0.3, "vCPU_hours": 0.26, "longest_run": "Our DFT code, r²SCAN+D3 single point (24 atoms, 32 k-points, spin-polarised): 37 s on 4 vCPUs (AMD EPYC)"}, {"method": "r²SCAN+D4", "program": "our DFT code", "values": {"volume": 12.89, "a": 5.438, "b": 4.819, "c": 11.809}, "minus_measured": {"volume": 0.07, "a": 0.004, "b": 0.01, "c": 0.03}, "volume_above_measured_percent": 0.5, "vCPU_hours": 0.22, "longest_run": "Our DFT code, r²SCAN+D4 single point (24 atoms, 120 k-points): 26 s on 4 vCPUs (AMD EPYC)"}, {"method": "r²SCAN+rVV10", "program": "our DFT code", "values": {"volume": 12.85, "a": 5.431, "b": 4.813, "c": 11.801}, "minus_measured": {"volume": 0.03, "a": -0.003, "b": 0.004, "c": 0.022}, "volume_above_measured_percent": 0.2, "vCPU_hours": 0.38, "longest_run": "Our DFT code, r²SCAN+rVV10 single point (24 atoms, 32 k-points, spin-polarised): 41 s on 4 vCPUs (AMD EPYC)"}, {"method": "SCAN", "program": "VASP 6.6.1", "values": {"volume": 13.01, "a": 5.46, "b": 4.831, "c": 11.837}, "minus_measured": {"volume": 0.19, "a": 0.026, "b": 0.022, "c": 0.058}, "volume_above_measured_percent": 1.5}], "hybrid functionals": [{"method": "B3LYP", "program": "our DFT code", "values": {"volume": 13.56, "a": 5.544, "b": 4.906, "c": 11.965}, "minus_measured": {"volume": 0.74, "a": 0.11, "b": 0.097, "c": 0.186}, "volume_above_measured_percent": 5.7, "vCPU_hours": 0.91, "longest_run": "Our DFT code, B3LYP relaxation (24 atoms, 18 k-points, 7 steps): 80 s on 16 vCPUs (AMD EPYC)"}, {"method": "HSE06", "program": "our DFT code", "values": {"volume": 13.02, "a": 5.458, "b": 4.839, "c": 11.831}, "minus_measured": {"volume": 0.2, "a": 0.024, "b": 0.03, "c": 0.052}, "volume_above_measured_percent": 1.5, "vCPU_hours": 0.88, "longest_run": "Our DFT code, r²SCAN single point (24 atoms, 32 k-points, spin-polarised): 47 s on 4 vCPUs (Intel Xeon)"}, {"method": "HSE06", "program": "VASP 6.6.1", "values": {"volume": 13.04, "a": 5.459, "b": 4.843, "c": 11.837}, "minus_measured": {"volume": 0.22, "a": 0.025, "b": 0.034, "c": 0.058}, "volume_above_measured_percent": 1.7}, {"method": "HSE06+D3", "program": "our DFT code", "values": {"volume": 12.6, "a": 5.399, "b": 4.781, "c": 11.712}, "minus_measured": {"volume": -0.22, "a": -0.035, "b": -0.028, "c": -0.067}, "volume_above_measured_percent": -1.8, "vCPU_hours": 0.98, "longest_run": "Our DFT code, HSE06 single point with band energies (24 atoms, 36 k-points, bands at 2 k-points): 84 s on 16 vCPUs (Intel Xeon)"}, {"method": "HSEsol", "program": "our DFT code", "values": {"volume": 12.65, "a": 5.405, "b": 4.793, "c": 11.721}, "minus_measured": {"volume": -0.17, "a": -0.029, "b": -0.016, "c": -0.058}, "volume_above_measured_percent": -1.3, "vCPU_hours": 2.2, "longest_run": "Our DFT code, HSEsol relaxation (24 atoms, 18 k-points, 8 steps): 5.3 min on 16 vCPUs (AMD EPYC)"}, {"method": "PBE0", "program": "our DFT code", "values": {"volume": 13.01, "a": 5.456, "b": 4.837, "c": 11.828}, "minus_measured": {"volume": 0.19, "a": 0.022, "b": 0.028, "c": 0.049}, "volume_above_measured_percent": 1.4, "vCPU_hours": 0.77, "longest_run": "Our DFT code, PBE0 single point with band energies (24 atoms, 36 k-points, bands at 1 k-point): 72 s on 16 vCPUs (AMD EPYC)"}, {"method": "r²SCAN0", "program": "our DFT code", "values": {"volume": 12.73, "a": 5.407, "b": 4.802, "c": 11.769}, "minus_measured": {"volume": -0.09, "a": -0.027, "b": -0.007, "c": -0.01}, "volume_above_measured_percent": -0.7, "vCPU_hours": 0.97, "longest_run": "Our DFT code, r²SCAN0 relaxation (24 atoms, 18 k-points, 7 steps): 86 s on 16 vCPUs (AMD EPYC)"}, {"method": "r²SCANh", "program": "our DFT code", "values": {"volume": 12.91, "a": 5.436, "b": 4.823, "c": 11.815}, "minus_measured": {"volume": 0.09, "a": 0.002, "b": 0.014, "c": 0.036}, "volume_above_measured_percent": 0.6, "vCPU_hours": 0.96, "longest_run": "Our DFT code, r²SCANh relaxation (24 atoms, 18 k-points, 6 steps): 70 s on 16 vCPUs (AMD EPYC)"}]}, "without_a_value": [{"methods": ["r²SCAN-L in VASP"], "why": "Our set-up doesn't run it."}, {"methods": ["OFR2 in VASP"], "why": "Our set-up doesn't run it."}]}